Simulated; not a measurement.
{"formula": "Ba", "space_group": "Im-3m", "property": "heat capacity and entropy", "units": {"heat capacity": "J/(K·mol of atoms)", "standard entropy": "J/(K·mol of atoms)"}, "notes": ["A measured heat capacity is at constant pressure, and so tends to lie above one at constant volume. It also includes any share of the spins and of the conduction electrons.", "A measured entropy includes any share of the spins and of the conduction electrons, and what expansion adds, which a value at a fixed volume leaves out.", "The starting structure is a measured one from the Crystallography Open Database, with 1 atom in the primitive cell.", "A method without structure_from relaxed the crystal itself. Its time sums all of its runs on this crystal, with any search of magnetic orders. A method with structure_from starts from that ground state, whose runs its time leaves out, and so does one with relaxed_again_from, which then relaxes the crystal by its own method. Runs on elements and free atoms, which many crystals share, are mostly left out too. Machines differ, so like runs' times can differ severalfold. K-points are counted before symmetry."], "measured": [{"quantity": "heat capacity", "value": 28.1, "conditions": "at 298.15 K", "source": "quoted by the CRC Handbook of Chemistry and Physics, 2000"}, {"quantity": "standard entropy", "value": 62.5, "conditions": "at 298.15 K", "source": "quoted by the CRC Handbook of Chemistry and Physics, 2000"}], "calculated": {"learned potentials": [{"method": "PET-OMat, quasi-harmonic to first order, at constant pressure, on a structure that the potential relaxed and DFT didn't, at 300 K", "program": "the learned potential PET-OMat", "relaxed_again_from": "r²SCAN", "calculation": "quasi-harmonic phonons in a learned potential", "values": {"heat capacity": 26.1}, "minus_measured": {"heat capacity": -2.0}, "vCPU_hours": 0.029, "longest_run": "The learned potential PET-OMat, relaxation, and quasi-harmonic phonons in supercells (1-atom unit cell): 17 s on 4 vCPUs (AMD EPYC)"}], "GGAs": [{"method": "PBEsol, quasi-harmonic to first order, at constant pressure, with the electrons' part, if any, at 300 K, on the crystal relaxed again in that", "program": "The DFT code; the learned potential PET-OMAD; the learned potential PET-MAD; the learned potential PET-OMat", "relaxed_again_from": "r²SCAN", "calculation": "quasi-harmonic phonons", "qualified_as": {"heat capacity": "relaxed again to a volume 11% smaller than its ground state's"}, "notes": ["Learned potentials only chose its wavevectors and screened its stability."], "caution": "Some of these results are doubtful; see the notes after them.", "values": {"heat capacity": 26.0}, "minus_measured": {"heat capacity": -2.1}, "vCPU_hours": 1.8, "longest_run": "PBEsol single point (12 atoms, 48 k-points): 74 s on 4 vCPUs (Intel Xeon)", "notes_on_the_results": {"notes": ["In PBEsol the crystal relaxed again to a volume 11% smaller than its ground state's. So a difference from a value for the ground state's structure may be partly the structure's."]}}], "meta-GGAs": [{"method": "r²SCAN, quasi-harmonic to first order, at constant pressure, with the electrons' part, if any, at 300 K", "program": "The DFT code; the learned potential PET-OMAD; the learned potential PET-MAD; the learned potential PET-OMat", "structure_from": "r²SCAN", "calculation": "quasi-harmonic phonons", "notes": ["Learned potentials only chose its wavevectors and screened its stability."], "values": {"heat capacity": 26.1}, "minus_measured": {"heat capacity": -2.0}, "vCPU_hours": 4.3, "longest_run": "r²SCAN single point (6 atoms, 80 k-points): 71 s on 4 vCPUs (Intel Xeon)"}]}, "without_a_value": [{"methods": ["quasi-harmonic phonons in a learned potential (potential: PET-MAD), on r²SCAN", "quasi-harmonic phonons in a learned potential (potential: PET-OMAD), on r²SCAN"], "why": "It ran, and gave no value of this that we count. Its report says: The expansion isn't settled, since some modes change so steeply with strain that the approximation fails by 300 K, as it does near a soft mode or in a very anharmonic crystal."}]}